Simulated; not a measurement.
{"formula": "SrSO4", "space_group": "Pnma", "property": "formation and cohesive energy", "units": {"formation energy": "eV per atom", "cohesive energy": "eV per atom"}, "notes": ["A measured enthalpy of formation is usually for about 298 K, and from the elements in their standard states. It includes zero-point motion and the heat that the compound and its elements take up from 0 K, which a calculated formation energy leaves out.", "The measured volume is a single paper's, mostly at room temperature, and other papers' can differ from it by 1 or 2%.", "The starting structure is a measured one from the Crystallography Open Database, with 24 atoms in the primitive cell.", "A method without structure_from relaxed the crystal itself. Its time sums all of its runs on this crystal, with any search of magnetic orders. A method with structure_from starts from that ground state, whose runs its time leaves out, and so does one with relaxed_again_from, which then relaxes the crystal by its own method. Runs on elements and free atoms, which many crystals share, are mostly left out too. Machines differ, so like runs' times can differ severalfold. K-points are counted before symmetry."], "measured": [{"quantity": "enthalpy of formation", "value": -2.51, "conditions": "at 298 K, taken here to be of the form with space group Pnma", "source": "quoted by Wikipedia"}, {"quantity": "cohesive energy", "value": 4.99, "conditions": "as an enthalpy, which we made from the first enthalpy of formation above and the elements' measured enthalpies of atomisation at 298 K", "source": "for the elements, McBride et al., NASA Glenn Coefficients for Calculating Thermodynamic Properties of Individual Species, 2002; Cox et al., CODATA Key Values for Thermodynamics, 1989", "remark": "Vibrations, and the free atoms' spin–orbit coupling, usually put such a value below the cohesive energy that is calculated without them, most of all with light or with heavy elements."}], "calculated": {"learned potentials": [{"method": "MACE-MPA-0 (a learned potential that was trained on PBE), at its own relaxed structure and not DFT's", "program": "UPET 0.3.1; MACE 0.3.16; ASE 3.30", "values": {"formation energy": -2.158}, "minus_measured": {"formation energy": 0.352}, "vCPU_hours": 0.63, "longest_run": "The learned potentials MACE-MPA-0, PET-MAD, PET-OMat and PET-OMATPES, relaxation in each (32 atoms): 1.9 min on 4 vCPUs (AMD EPYC)", "time_is_shared_with": ["PET-MAD", "PET-OMATPES", "PET-OMat"]}, {"method": "PET-MAD (a learned potential that was trained on r²SCAN), at its own relaxed structure and not DFT's", "program": "UPET 0.3.1; MACE 0.3.16; ASE 3.30", "values": {"formation energy": -2.43}, "minus_measured": {"formation energy": 0.08}, "vCPU_hours": 0.63, "longest_run": "The learned potentials MACE-MPA-0, PET-MAD, PET-OMat and PET-OMATPES, relaxation in each (32 atoms): 1.9 min on 4 vCPUs (AMD EPYC)", "time_is_shared_with": ["PET-OMATPES", "PET-OMat", "MACE-MPA-0"]}, {"method": "PET-OMat (a learned potential that was trained on PBE), at its own relaxed structure and not DFT's", "program": "UPET 0.3.1; MACE 0.3.16; ASE 3.30", "values": {"formation energy": -2.214}, "minus_measured": {"formation energy": 0.296}, "vCPU_hours": 0.63, "longest_run": "The learned potentials MACE-MPA-0, PET-MAD, PET-OMat and PET-OMATPES, relaxation in each (32 atoms): 1.9 min on 4 vCPUs (AMD EPYC)", "time_is_shared_with": ["PET-MAD", "PET-OMATPES", "MACE-MPA-0"]}, {"method": "PET-OMATPES (a learned potential that was trained on r²SCAN), at its own relaxed structure and not DFT's", "program": "UPET 0.3.1; MACE 0.3.16; ASE 3.30", "values": {"formation energy": -2.415}, "minus_measured": {"formation energy": 0.095}, "vCPU_hours": 0.63, "longest_run": "The learned potentials MACE-MPA-0, PET-MAD, PET-OMat and PET-OMATPES, relaxation in each (32 atoms): 1.9 min on 4 vCPUs (AMD EPYC)", "time_is_shared_with": ["PET-MAD", "PET-OMat", "MACE-MPA-0"]}], "the local density approximation": [{"method": "LDA", "program": "our DFT code", "notes": ["Its PAW files were made for PBE, and in tests two programs' LDA formation energies typically differed by 0.01 eV per atom, and by 0.02 in oxides."], "values": {"formation energy": -2.593}, "minus_measured": {"formation energy": -0.083}, "volume_above_measured_percent": -5.6, "vCPU_hours": 0.12, "longest_run": "Our DFT code, LDA relaxation (24 atoms, 36 k-points, 8 steps): 37 s on 4 vCPUs (Intel Xeon)"}], "GGAs": [{"method": "BLYP", "program": "our DFT code", "values": {"formation energy": -2.154}, "minus_measured": {"formation energy": 0.356}, "volume_above_measured_percent": 8.8, "vCPU_hours": 0.18, "longest_run": "Our DFT code, BLYP relaxation (24 atoms, 36 k-points, 10 steps): 53 s on 4 vCPUs (Intel Xeon)"}, {"method": "PBE", "program": "VASP 6.6.1", "values": {"formation energy": -2.199}, "minus_measured": {"formation energy": 0.311}, "volume_above_measured_percent": 5.0}, {"method": "PBE", "program": "our DFT code", "values": {"formation energy": -2.198}, "minus_measured": {"formation energy": 0.312}, "volume_above_measured_percent": 5.0, "vCPU_hours": 0.11, "longest_run": "Our DFT code, PBE relaxation (24 atoms, 36 k-points, 9 steps): 41 s on 4 vCPUs (AMD EPYC)"}, {"method": "PBEsol", "program": "our DFT code", "values": {"formation energy": -2.325}, "minus_measured": {"formation energy": 0.185}, "volume_above_measured_percent": -0.6, "vCPU_hours": 0.12, "longest_run": "Our DFT code, PBEsol relaxation (24 atoms, 36 k-points, 8 steps): 37 s on 4 vCPUs (Intel Xeon)"}, {"method": "PBEsol", "program": "VASP 6.6.1", "values": {"formation energy": -2.321}, "minus_measured": {"formation energy": 0.189}, "volume_above_measured_percent": -0.4}, {"method": "revPBE", "program": "our DFT code", "values": {"formation energy": -2.034}, "minus_measured": {"formation energy": 0.476}, "volume_above_measured_percent": 9.9, "vCPU_hours": 0.31, "longest_run": "Our DFT code, revPBE relaxation (24 atoms, 36 k-points, 8 steps): 2.1 min on 4 vCPUs (Intel Xeon)", "notes_on_the_results": {"notes": ["Its formation energy is from fcc Sr (space group Fm-3m, ferromagnetic in revPBE, unlike the real metal), orthorhombic S₈ (space group Fddd) and O₂ molecules."]}}, {"method": "RPBE", "program": "our DFT code", "values": {"formation energy": -2.024}, "minus_measured": {"formation energy": 0.486}, "volume_above_measured_percent": 11.5, "vCPU_hours": 0.2, "longest_run": "Our DFT code, RPBE relaxation (24 atoms, 36 k-points, 11 steps): 56 s on 4 vCPUs (Intel Xeon)", "notes_on_the_results": {"notes": ["Its formation energy is from fcc Sr (space group Fm-3m, ferromagnetic in RPBE, unlike the real metal), orthorhombic S₈ (space group Fddd) and O₂ molecules."]}}], "GGAs with dispersion forces": [{"method": "BEEF-vdW", "program": "VASP 6.6.1", "values": {"formation energy": -2.23}, "minus_measured": {"formation energy": 0.28}, "volume_above_measured_percent": 6.9}, {"method": "optB86b-vdW", "program": "VASP 6.6.1", "values": {"formation energy": -2.362}, "minus_measured": {"formation energy": 0.148}, "volume_above_measured_percent": 0.3}, {"method": "optB88-vdW", "program": "VASP 6.6.1", "values": {"formation energy": -2.384}, "minus_measured": {"formation energy": 0.126}, "volume_above_measured_percent": 1.0}, {"method": "PBE+D3", "program": "our DFT code", "values": {"formation energy": -2.301}, "minus_measured": {"formation energy": 0.209}, "volume_above_measured_percent": 1.5, "vCPU_hours": 0.16, "longest_run": "Our DFT code, PBE+D3 relaxation (24 atoms, 36 k-points, 7 steps): 75 s on 4 vCPUs (Intel Xeon)"}, {"method": "rev-vdW-DF2", "program": "VASP 6.6.1", "values": {"formation energy": -2.34}, "minus_measured": {"formation energy": 0.17}, "volume_above_measured_percent": 0.7}, {"method": "revPBE+D3", "program": "our DFT code", "values": {"formation energy": -2.236}, "minus_measured": {"formation energy": 0.274}, "volume_above_measured_percent": 2.6, "vCPU_hours": 0.19, "longest_run": "Our DFT code, revPBE+D3 single point (24 atoms, 36 k-points, spin-polarised): 40 s on 4 vCPUs (Intel Xeon)"}, {"method": "rVV10", "program": "VASP 6.6.1", "values": {"formation energy": -2.321}, "minus_measured": {"formation energy": 0.189}, "volume_above_measured_percent": 1.8}, {"method": "vdW-DF-cx", "program": "VASP 6.6.1", "values": {"formation energy": -2.33}, "minus_measured": {"formation energy": 0.18}, "volume_above_measured_percent": -0.1}, {"method": "vdW-DF2", "program": "VASP 6.6.1", "values": {"formation energy": -2.29}, "minus_measured": {"formation energy": 0.22}, "volume_above_measured_percent": 6.8}, {"method": "vdW-DF3-opt2", "program": "VASP 6.6.1", "values": {"formation energy": -2.376}, "minus_measured": {"formation energy": 0.134}, "volume_above_measured_percent": -0.2}, {"method": "BEEF-vdW, with its ensemble's spread", "program": "VASP 6.6.1", "relaxed_again_from": "r²SCAN", "uncertainty_of_the_calculation": {"formation energy": 0.17}, "values": {"formation energy": -2.23}, "minus_measured": {"formation energy": 0.28}}], "meta-GGAs": [{"method": "LAK", "program": "VASP 6.6.1", "values": {"formation energy": -2.446}, "minus_measured": {"formation energy": 0.064}, "volume_above_measured_percent": 0.9}, {"method": "MS2", "program": "VASP 6.6.1", "values": {"formation energy": -2.279}, "minus_measured": {"formation energy": 0.231}, "volume_above_measured_percent": 0.3}, {"method": "revTPSS", "program": "VASP 6.6.1", "notes": ["In our tests this functional took one or more elements, which it isn't run on, to energies that seem too low by over 0.1 eV per atom. A compound could do the same."], "values": {"formation energy": -2.216}, "minus_measured": {"formation energy": 0.294}, "volume_above_measured_percent": 1.6}, {"method": "r²SCAN", "program": "our DFT code", "values": {"formation energy": -2.422, "cohesive energy": 5.11}, "minus_measured": {"formation energy": 0.088, "cohesive energy": 0.12}, "volume_above_measured_percent": 0.4, "vCPU_hours": 0.47, "longest_run": "Our DFT code, r²SCAN single point (24 atoms, 36 k-points, spin-polarised): 89 s on 4 vCPUs (Intel Xeon)", "notes_on_the_results": {"notes": ["Its formation energy is from fcc Sr (space group Fm-3m, ferromagnetic in r²SCAN, unlike the real metal; the moments lower it by about 8 meV per atom), orthorhombic S₈ (space group Fddd) and O₂ molecules."]}}, {"method": "r²SCAN", "program": "VASP 6.6.1", "values": {"formation energy": -2.422, "cohesive energy": 5.08}, "minus_measured": {"formation energy": 0.088, "cohesive energy": 0.09}, "volume_above_measured_percent": 0.3, "notes_on_the_results": {"notes": ["Its formation energy is from fcc Sr (space group Fm-3m, ferromagnetic in r²SCAN, unlike the real metal; the moments lower it by about 8 meV per atom), orthorhombic S₈ (space group Fddd) and O₂ molecules."]}}, {"method": "r²SCAN", "program": "ABINIT 10.8.3", "notes": ["With this program's PAW files, the formation energies of some oxides, nitrides and fluorides lay 0.04 to 0.07 eV per atom from another program's in tests."], "values": {"formation energy": -2.398}, "minus_measured": {"formation energy": 0.112}, "volume_above_measured_percent": 0.3, "notes_on_the_results": {"notes": ["Its formation energy is from fcc Sr (space group Fm-3m, ferromagnetic in r²SCAN, unlike the real metal; the moments lower it by about 8 meV per atom), orthorhombic S₈ (space group Fddd) and O₂ molecules."]}}, {"method": "r²SCAN+D3", "program": "our DFT code", "values": {"formation energy": -2.471}, "minus_measured": {"formation energy": 0.039}, "volume_above_measured_percent": -1.1, "vCPU_hours": 0.56, "longest_run": "Our DFT code, r²SCAN+D3 relaxation (24 atoms, 36 k-points, 7 steps): 87 s on 16 vCPUs (Intel Xeon)", "notes_on_the_results": {"notes": ["Its formation energy is from fcc Sr (space group Fm-3m, ferromagnetic in r²SCAN+D3, unlike the real metal; the moments lower it by about 8 meV per atom), orthorhombic S₈ (space group Fddd) and O₂ molecules."]}}, {"method": "r²SCAN+D4", "program": "our DFT code", "values": {"formation energy": -2.466}, "minus_measured": {"formation energy": 0.044}, "volume_above_measured_percent": -0.8, "vCPU_hours": 0.33, "longest_run": "Our DFT code, r²SCAN+D4 single point with band energies (24 atoms, 36 k-points, bands at 73 k-points): 37 s on 16 vCPUs (Intel Xeon)", "notes_on_the_results": {"notes": ["Its formation energy is from fcc Sr (space group Fm-3m, ferromagnetic in r²SCAN+D4, unlike the real metal; the moments lower it by about 8 meV per atom), orthorhombic S₈ (space group Fddd) and O₂ molecules."]}}, {"method": "r²SCAN+rVV10", "program": "our DFT code", "values": {"formation energy": -2.486, "cohesive energy": 5.22}, "minus_measured": {"formation energy": 0.024, "cohesive energy": 0.23}, "volume_above_measured_percent": -1.5, "vCPU_hours": 0.51, "longest_run": "Our DFT code, r²SCAN+rVV10 single point (24 atoms, 36 k-points, spin-polarised): 1.8 min on 4 vCPUs (Intel Xeon)", "notes_on_the_results": {"notes": ["Its formation energy is from fcc Sr (space group Fm-3m, ferromagnetic in r²SCAN+rVV10, unlike the real metal; the moments lower it by about 8 meV per atom), orthorhombic S₈ (space group Fddd) and O₂ molecules."]}}, {"method": "SCAN", "program": "VASP 6.6.1", "values": {"formation energy": -2.449}, "minus_measured": {"formation energy": 0.061}, "volume_above_measured_percent": -1.3, "notes_on_the_results": {"notes": ["Its formation energy is from fcc Sr (space group Fm-3m, ferromagnetic in SCAN, unlike the real metal), orthorhombic S₈ (space group Fddd) and O₂ molecules."]}}], "hybrid functionals": [{"method": "B3LYP", "program": "our DFT code", "values": {"formation energy": -2.31}, "minus_measured": {"formation energy": 0.2}, "volume_above_measured_percent": 5.0, "vCPU_hours": 2.5, "longest_run": "Our DFT code, B3LYP relaxation (24 atoms, 12 k-points, 7 steps): 6.5 min on 16 vCPUs (Intel Xeon)"}, {"method": "HSE06", "program": "our DFT code", "values": {"formation energy": -2.31}, "minus_measured": {"formation energy": 0.2}, "volume_above_measured_percent": 2.1, "vCPU_hours": 3.0, "longest_run": "Our DFT code, HSE06 relaxation (24 atoms, 12 k-points, 8 steps): 8.2 min on 16 vCPUs (Intel Xeon)", "notes_on_the_results": {"notes": ["Its formation energy is from fcc Sr (space group Fm-3m, ferromagnetic in the lowest state that our search found in HSE06, unlike the real metal; the moments lower it by about 5 meV per atom), orthorhombic S₈ (space group Fddd) and O₂ molecules."]}}, {"method": "HSE06", "program": "VASP 6.6.1", "values": {"formation energy": -2.316}, "minus_measured": {"formation energy": 0.194}, "volume_above_measured_percent": 2.1}, {"method": "HSE06+D3", "program": "our DFT code", "values": {"formation energy": -2.421}, "minus_measured": {"formation energy": 0.089}, "volume_above_measured_percent": -1.8, "vCPU_hours": 2.1, "longest_run": "Our DFT code, HSE06+D3 relaxation (24 atoms, 12 k-points, 7 steps): 4.0 min on 16 vCPUs (Intel Xeon)", "notes_on_the_results": {"notes": ["Its formation energy is from fcc Sr (space group Fm-3m, ferromagnetic in the lowest state that our search found in HSE06+D3, unlike the real metal; the moments lower it by about 5 meV per atom), orthorhombic S₈ (space group Fddd) and O₂ molecules."]}}, {"method": "HSEsol", "program": "our DFT code", "values": {"formation energy": -2.416}, "minus_measured": {"formation energy": 0.094}, "volume_above_measured_percent": -2.0, "vCPU_hours": 2.8, "longest_run": "Our DFT code, HSEsol relaxation (24 atoms, 12 k-points, 7 steps): 7.7 min on 16 vCPUs (Intel Xeon)", "notes_on_the_results": {"notes": ["Its formation energy is from fcc Sr (space group Fm-3m, ferromagnetic in the lowest state that our search found in HSEsol, unlike the real metal), orthorhombic S₈ (space group Fddd) and O₂ molecules."]}}, {"method": "PBE0", "program": "our DFT code", "values": {"formation energy": -2.322}, "minus_measured": {"formation energy": 0.188}, "volume_above_measured_percent": 1.9, "vCPU_hours": 1.6, "longest_run": "Our DFT code, PBE0 relaxation (24 atoms, 12 k-points, 8 steps): 2.8 min on 16 vCPUs (Intel Xeon)"}, {"method": "r²SCAN0", "program": "our DFT code", "values": {"formation energy": -2.466}, "minus_measured": {"formation energy": 0.044}, "volume_above_measured_percent": -1.0, "vCPU_hours": 2.4, "longest_run": "Our DFT code, r²SCAN0 relaxation (24 atoms, 12 k-points, 8 steps): 5.5 min on 16 vCPUs (Intel Xeon)", "notes_on_the_results": {"notes": ["Its formation energy is from fcc Sr (space group Fm-3m, ferromagnetic in the lowest state that our search found in r²SCAN0, unlike the real metal), orthorhombic S₈ (space group Fddd) and O₂ molecules."]}}, {"method": "r²SCANh", "program": "our DFT code", "values": {"formation energy": -2.44}, "minus_measured": {"formation energy": 0.07}, "volume_above_measured_percent": -0.1, "vCPU_hours": 2.1, "longest_run": "Our DFT code, r²SCANh relaxation (24 atoms, 12 k-points, 5 steps): 4.3 min on 16 vCPUs (Intel Xeon)", "notes_on_the_results": {"notes": ["Its formation energy is from fcc Sr (space group Fm-3m, ferromagnetic in the lowest state that our search found in r²SCANh, unlike the real metal; the moments lower it by about 15 meV per atom), orthorhombic S₈ (space group Fddd) and O₂ molecules."]}}], "the RPA": [{"method": "RPA", "program": "VASP 6.6.1", "structure_from": "r²SCAN", "uncertainty_of_the_calculation": {"formation energy": 0.03, "cohesive energy": 0.05}, "notes": ["The RPA's orbitals, r²SCAN's and not PBEsol's, were chosen here partly because they matched measured energies and volumes slightly better, in tests that may have included this crystal."], "values": {"formation energy": -2.42, "cohesive energy": 4.77}, "minus_measured": {"formation energy": 0.09, "cohesive energy": -0.22}}], "quantum Monte Carlo and coupled clusters": [{"method": "diffusion Monte Carlo", "program": "QMCPACK 4.4.0; Quantum ESPRESSO 7.5", "structure_from": "r²SCAN", "uncertainty_of_the_calculation": {"cohesive energy": 0.08}, "values": {"cohesive energy": 5.01}, "minus_measured": {"cohesive energy": 0.02}}]}, "without_a_value": [{"methods": ["AM05 in VASP"], "why": "It ran, and gave no value of this that we count. Its report says: Elemental S couldn't be calculated in AM05, so there is no formation energy."}, {"methods": ["r²SCAN-L in VASP"], "why": "Our set-up doesn't run it."}, {"methods": ["OFR2 in VASP"], "why": "Our set-up doesn't run it."}, {"methods": ["AFQMC on cohesion, on r²SCAN in our DFT code"], "why": "Our set-up doesn't run it: Its cell has over 96 electrons to be walked, which is too many for the memory that a run is given here, in the larger basis that a cohesive energy needs."}]}